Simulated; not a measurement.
{"formula": "MnB2", "space_group": "P6/mmm", "property": "formation and cohesive energy", "units": {"formation energy": "eV per atom", "cohesive energy": "eV per atom"}, "notes": ["A measured enthalpy of formation is usually for about 298 K, and from the elements in their standard states. It includes zero-point motion and the heat that the compound and its elements take up from 0 K, which a calculated formation energy leaves out.", "The measured volume is a single paper's, mostly at room temperature, and other papers' can differ from it by 1 or 2%.", "The starting structure is a measured one from the Crystallography Open Database, with 3 atoms in the primitive cell.", "Each ground state has the lowest of a few collinear magnetic orders, which needn't be the real crystal's.", "A method without structure_from relaxed the crystal itself. Its time sums all of its runs on this crystal, with any search of magnetic orders. A method with structure_from starts from that ground state, whose runs its time leaves out, and so does one with relaxed_again_from, which then relaxes the crystal by its own method. Runs on elements and free atoms, which many crystals share, are mostly left out too. Machines differ, so like runs' times can differ severalfold. K-points are counted before symmetry."], "measured": [{"quantity": "enthalpy of formation", "value": -0.219, "conditions": "at 298 K, by high-temperature solution calorimetry, taken here to be of the form with space group P6/mmm", "source": "quoted by Colinet and Tedenac, Crystals, 2015"}, {"quantity": "cohesive energy", "value": 5.1, "conditions": "as an enthalpy, which we made from the first enthalpy of formation above and the elements' measured enthalpies of atomisation at 298 K", "source": "for the elements, McBride et al., NASA Glenn Coefficients for Calculating Thermodynamic Properties of Individual Species, 2002; Cox et al., CODATA Key Values for Thermodynamics, 1989", "remark": "Vibrations, and the free atoms' spin–orbit coupling, usually put such a value below the cohesive energy that is calculated without them, most of all with light or with heavy elements."}], "calculated": {"learned potentials": [{"method": "MACE-MPA-0 (a learned potential that was trained on PBE), at its own relaxed structure and not DFT's", "program": "UPET 0.3.1; MACE 0.3.16; ASE 3.30", "values": {"formation energy": -0.306}, "minus_measured": {"formation energy": -0.087}, "vCPU_hours": 0.45, "longest_run": "The learned potentials MACE-MPA-0, PET-MAD, PET-OMat and PET-OMATPES, relaxation in each (20 atoms): 47 s on 4 vCPUs (AMD EPYC)", "time_is_shared_with": ["PET-OMATPES", "PET-OMat"]}, {"method": "PET-OMat (a learned potential that was trained on PBE), at its own relaxed structure and not DFT's", "program": "UPET 0.3.1; MACE 0.3.16; ASE 3.30", "values": {"formation energy": -0.259}, "minus_measured": {"formation energy": -0.04}, "vCPU_hours": 0.45, "longest_run": "The learned potentials MACE-MPA-0, PET-MAD, PET-OMat and PET-OMATPES, relaxation in each (20 atoms): 47 s on 4 vCPUs (AMD EPYC)", "time_is_shared_with": ["PET-OMATPES", "MACE-MPA-0"]}, {"method": "PET-OMATPES (a learned potential that was trained on r²SCAN), at its own relaxed structure and not DFT's", "program": "UPET 0.3.1; MACE 0.3.16; ASE 3.30", "notes": ["In our tests against r²SCAN, PET-OMATPES's formation energies were typically 0.05 eV too low for each Mn (with a scatter of 0.07)."], "values": {"formation energy": -0.322}, "minus_measured": {"formation energy": -0.103}, "vCPU_hours": 0.45, "longest_run": "The learned potentials MACE-MPA-0, PET-MAD, PET-OMat and PET-OMATPES, relaxation in each (20 atoms): 47 s on 4 vCPUs (AMD EPYC)", "time_is_shared_with": ["PET-OMat", "MACE-MPA-0"]}], "the local density approximation": [{"method": "LDA", "program": "our DFT code", "notes": ["Its PAW files were made for PBE, and in tests two programs' LDA formation energies typically differed by 0.01 eV per atom, and by 0.02 in oxides."], "values": {"formation energy": -0.284}, "minus_measured": {"formation energy": -0.065}, "volume_above_measured_percent": -9.5, "magnetic_order": "antiferromagnetic", "vCPU_hours": 0.18, "longest_run": "Our DFT code, LDA relaxation (3 atoms, 13×13×13 k-mesh, spin-polarised, 5 steps): 18 s on 4 vCPUs (Intel Xeon)"}], "GGAs": [{"method": "AM05", "program": "VASP 6.6.1", "values": {"formation energy": -0.356}, "minus_measured": {"formation energy": -0.137}, "volume_above_measured_percent": -7.1, "magnetic_order": "antiferromagnetic", "notes_on_the_results": {"notes": ["Its formation energy is from fcc Mn (space group Fm-3m, not its usual form) and α-rhombohedral B (space group R-3m)."]}}, {"method": "BLYP", "program": "our DFT code", "values": {"formation energy": -0.202}, "minus_measured": {"formation energy": 0.017}, "volume_above_measured_percent": 0.8, "magnetic_order": "antiferromagnetic", "vCPU_hours": 0.4, "longest_run": "Our DFT code, BLYP relaxation (6 atoms, 882 k-points, spin-polarised, 5 steps): 30 s on 4 vCPUs (Intel Xeon)"}, {"method": "PBE", "program": "VASP 6.6.1", "values": {"formation energy": -0.3}, "minus_measured": {"formation energy": -0.081}, "volume_above_measured_percent": -3.4, "magnetic_order": "antiferromagnetic"}, {"method": "PBE", "program": "our DFT code", "values": {"formation energy": -0.303}, "minus_measured": {"formation energy": -0.084}, "volume_above_measured_percent": -3.5, "magnetic_order": "antiferromagnetic", "vCPU_hours": 0.28, "longest_run": "Our DFT code, PBE relaxation (6 atoms, 1,029 k-points, spin-polarised, 8 steps): 26 s on 16 vCPUs (AMD EPYC)"}, {"method": "PBEsol", "program": "our DFT code", "values": {"formation energy": -0.318}, "minus_measured": {"formation energy": -0.099}, "volume_above_measured_percent": -6.5, "magnetic_order": "antiferromagnetic", "vCPU_hours": 0.26, "longest_run": "Our DFT code, PBEsol single point with band energies (6 atoms, 2,601 k-points, bands at 372 k-points, spin-polarised): 26 s on 4 vCPUs (Intel Xeon)"}, {"method": "PBEsol", "program": "VASP 6.6.1", "values": {"formation energy": -0.314}, "minus_measured": {"formation energy": -0.095}, "volume_above_measured_percent": -6.5, "magnetic_order": "antiferromagnetic"}, {"method": "revPBE", "program": "our DFT code", "values": {"formation energy": -0.308}, "minus_measured": {"formation energy": -0.089}, "volume_above_measured_percent": -1.6, "magnetic_order": "antiferromagnetic", "vCPU_hours": 0.27, "longest_run": "Our DFT code, revPBE relaxation (6 atoms, 800 k-points, spin-polarised, 7 steps): 25 s on 4 vCPUs (AMD EPYC)"}, {"method": "RPBE", "program": "our DFT code", "values": {"formation energy": -0.31}, "minus_measured": {"formation energy": -0.091}, "volume_above_measured_percent": -0.9, "magnetic_order": "antiferromagnetic", "vCPU_hours": 0.34, "longest_run": "Our DFT code, RPBE relaxation (6 atoms, 1,008 k-points, spin-polarised, 5 steps): 32 s on 4 vCPUs (Intel Xeon)"}], "GGAs with dispersion forces": [{"method": "BEEF-vdW", "program": "VASP 6.6.1", "values": {"formation energy": -0.329}, "minus_measured": {"formation energy": -0.11}, "volume_above_measured_percent": -2.4, "magnetic_order": "antiferromagnetic"}, {"method": "optB86b-vdW", "program": "VASP 6.6.1", "values": {"formation energy": -0.316}, "minus_measured": {"formation energy": -0.097}, "volume_above_measured_percent": -4.0, "magnetic_order": "antiferromagnetic"}, {"method": "optB88-vdW", "program": "VASP 6.6.1", "values": {"formation energy": -0.28}, "minus_measured": {"formation energy": -0.061}, "volume_above_measured_percent": -2.5, "magnetic_order": "antiferromagnetic"}, {"method": "PBE+D3", "program": "our DFT code", "values": {"formation energy": -0.356}, "minus_measured": {"formation energy": -0.137}, "volume_above_measured_percent": -6.1, "magnetic_order": "antiferromagnetic", "vCPU_hours": 0.24, "longest_run": "Our DFT code, PBE+D3 relaxation (6 atoms, 1,215 k-points, spin-polarised, 7 steps): 19 s on 16 vCPUs (AMD EPYC)"}, {"method": "rev-vdW-DF2", "program": "VASP 6.6.1", "values": {"formation energy": -0.311}, "minus_measured": {"formation energy": -0.092}, "volume_above_measured_percent": -4.2, "magnetic_order": "antiferromagnetic"}, {"method": "revPBE+D3", "program": "our DFT code", "values": {"formation energy": -0.39}, "minus_measured": {"formation energy": -0.171}, "volume_above_measured_percent": -6.9, "magnetic_order": "antiferromagnetic", "vCPU_hours": 0.33, "longest_run": "Our DFT code, revPBE+D3 single point with band energies (6 atoms, 2,601 k-points, bands at 372 k-points, spin-polarised): 30 s on 4 vCPUs (Intel Xeon)"}, {"method": "rVV10", "program": "VASP 6.6.1", "values": {"formation energy": -0.244}, "minus_measured": {"formation energy": -0.025}, "volume_above_measured_percent": -3.2, "magnetic_order": "antiferromagnetic"}, {"method": "vdW-DF-cx", "program": "VASP 6.6.1", "values": {"formation energy": -0.333}, "minus_measured": {"formation energy": -0.114}, "volume_above_measured_percent": -4.7, "magnetic_order": "antiferromagnetic", "notes_on_the_results": {"notes": ["Its formation energy is from antiferromagnetic fcc Mn (space group Fm-3m, not its usual form) and α-rhombohedral B (space group R-3m)."]}}, {"method": "vdW-DF2", "program": "VASP 6.6.1", "values": {"formation energy": -0.162}, "minus_measured": {"formation energy": 0.057}, "volume_above_measured_percent": 1.4, "magnetic_order": "antiferromagnetic"}, {"method": "vdW-DF3-opt2", "program": "VASP 6.6.1", "values": {"formation energy": -0.312}, "minus_measured": {"formation energy": -0.093}, "volume_above_measured_percent": -4.7, "magnetic_order": "antiferromagnetic", "notes_on_the_results": {"notes": ["Its formation energy is from antiferromagnetic fcc Mn (space group Fm-3m, not its usual form) and α-rhombohedral B (space group R-3m)."]}}, {"method": "BEEF-vdW, with its ensemble's spread", "program": "VASP 6.6.1", "relaxed_again_from": "r²SCAN", "magnetic_order_of_its_ground_state": "antiferromagnetic", "uncertainty_of_the_calculation": {"formation energy": 0.11}, "values": {"formation energy": -0.329}, "minus_measured": {"formation energy": -0.11}}], "meta-GGAs": [{"method": "LAK", "program": "VASP 6.6.1", "values": {"formation energy": -0.284}, "minus_measured": {"formation energy": -0.065}, "volume_above_measured_percent": 3.7, "magnetic_order": "antiferromagnetic"}, {"method": "MS2", "program": "VASP 6.6.1", "notes": ["In our tests on magnetic metals, MS2's runs in VASP on one structure settled in states up to 0.17 eV per atom apart."], "values": {"formation energy": -0.302}, "minus_measured": {"formation energy": -0.083}, "volume_above_measured_percent": -2.8, "magnetic_order": "antiferromagnetic", "notes_on_the_results": {"notes": ["Its formation energy is from antiferromagnetic distorted δ-Mn (space group I4/mmm, not its usual form) and α-rhombohedral B (space group R-3m)."]}}, {"method": "r²SCAN", "program": "our DFT code", "values": {"formation energy": -0.336, "cohesive energy": 5.54}, "minus_measured": {"formation energy": -0.117, "cohesive energy": 0.44}, "volume_above_measured_percent": -0.7, "magnetic_order": "antiferromagnetic", "vCPU_hours": 0.72, "longest_run": "Our DFT code, r²SCAN relaxation (6 atoms, 882 k-points, spin-polarised, 6 steps): 53 s on 4 vCPUs (Intel Xeon)", "notes_on_the_results": {"notes": ["Its formation energy is from antiferromagnetic δ-Mn (space group Im-3m, lower in r²SCAN than its usual form) and α-rhombohedral B (space group R-3m)."]}}, {"method": "r²SCAN", "program": "VASP 6.6.1", "values": {"formation energy": -0.337, "cohesive energy": 5.52}, "minus_measured": {"formation energy": -0.118, "cohesive energy": 0.42}, "volume_above_measured_percent": -0.5, "magnetic_order": "antiferromagnetic", "notes_on_the_results": {"notes": ["Its formation energy is from antiferromagnetic δ-Mn (space group Im-3m, lower in r²SCAN than its usual form) and α-rhombohedral B (space group R-3m)."]}}, {"method": "r²SCAN", "program": "ABINIT 10.8.3", "values": {"formation energy": -0.331}, "minus_measured": {"formation energy": -0.112}, "volume_above_measured_percent": -0.3, "magnetic_order": "antiferromagnetic", "notes_on_the_results": {"notes": ["Its formation energy is from antiferromagnetic δ-Mn (space group Im-3m, lower in r²SCAN than its usual form) and α-rhombohedral B (space group R-3m)."]}}, {"method": "r²SCAN+D3", "program": "our DFT code", "values": {"formation energy": -0.361}, "minus_measured": {"formation energy": -0.142}, "volume_above_measured_percent": -2.1, "magnetic_order": "antiferromagnetic", "vCPU_hours": 0.84, "longest_run": "Our DFT code, r²SCAN+D3 relaxation (3 atoms, 1,911 k-points, spin-polarised, 16 steps): 1.7 min on 4 vCPUs (Intel Xeon)"}, {"method": "r²SCAN+D4", "program": "our DFT code", "values": {"formation energy": -0.371}, "minus_measured": {"formation energy": -0.152}, "volume_above_measured_percent": -2.0, "magnetic_order": "antiferromagnetic", "vCPU_hours": 0.81, "longest_run": "Our DFT code, r²SCAN+D4 relaxation (3 atoms, 1,911 k-points, spin-polarised, 14 steps): 87 s on 4 vCPUs (Intel Xeon)"}, {"method": "r²SCAN+rVV10", "program": "our DFT code", "values": {"formation energy": -0.354, "cohesive energy": 5.71}, "minus_measured": {"formation energy": -0.135, "cohesive energy": 0.61}, "volume_above_measured_percent": -1.3, "magnetic_order": "antiferromagnetic", "vCPU_hours": 0.69, "longest_run": "Our DFT code, r²SCAN+rVV10 relaxation (3 atoms, 1,911 k-points, spin-polarised, 12 steps): 95 s on 4 vCPUs (Intel Xeon)", "notes_on_the_results": {"notes": ["Its formation energy is from antiferromagnetic δ-Mn (space group Im-3m, lower in r²SCAN+rVV10 than its usual form) and α-rhombohedral B (space group R-3m)."]}}, {"method": "SCAN", "program": "VASP 6.6.1", "values": {"formation energy": -0.313}, "minus_measured": {"formation energy": -0.094}, "volume_above_measured_percent": -1.4, "magnetic_order": "antiferromagnetic"}], "hybrid functionals": [{"method": "B3LYP", "program": "our DFT code", "values": {"formation energy": -0.182}, "minus_measured": {"formation energy": 0.037}, "volume_above_measured_percent": 6.3, "magnetic_order": "antiferromagnetic", "vCPU_hours": 4.4, "longest_run": "Our DFT code, B3LYP relaxation (6 atoms, 605 k-points, spin-polarised, 7 steps): 6.0 min on 16 vCPUs (Intel Xeon)"}, {"method": "HSE06", "program": "our DFT code", "values": {"formation energy": -0.213}, "minus_measured": {"formation energy": 0.006}, "volume_above_measured_percent": 4.5, "magnetic_order": "antiferromagnetic", "vCPU_hours": 5.1, "longest_run": "Our DFT code, HSE06 relaxation (3 atoms, 1,210 k-points, spin-polarised, 9 steps): 7.4 min on 16 vCPUs (AMD EPYC)"}, {"method": "HSEsol", "program": "our DFT code", "values": {"formation energy": -0.264}, "minus_measured": {"formation energy": -0.045}, "volume_above_measured_percent": 1.3, "magnetic_order": "antiferromagnetic", "vCPU_hours": 5.9, "longest_run": "Our DFT code, HSEsol relaxation (3 atoms, 1,210 k-points, spin-polarised, 8 steps): 8.2 min on 16 vCPUs (AMD EPYC)"}, {"method": "PBE0", "program": "our DFT code", "values": {"formation energy": -0.215}, "minus_measured": {"formation energy": 0.004}, "volume_above_measured_percent": 4.2, "magnetic_order": "antiferromagnetic", "vCPU_hours": 3.9, "longest_run": "Our DFT code, PBE0 relaxation (3 atoms, 1,210 k-points, spin-polarised, 8 steps): 4.8 min on 16 vCPUs (AMD EPYC)"}, {"method": "r²SCAN0", "program": "our DFT code", "values": {"formation energy": -0.176}, "minus_measured": {"formation energy": 0.043}, "volume_above_measured_percent": 6.7, "magnetic_order": "antiferromagnetic", "vCPU_hours": 5.3, "longest_run": "Our DFT code, r²SCAN0 relaxation (3 atoms, 1,210 k-points, spin-polarised, 9 steps): 7.1 min on 16 vCPUs (AMD EPYC)"}, {"method": "r²SCANh", "program": "our DFT code", "values": {"formation energy": -0.268}, "minus_measured": {"formation energy": -0.049}, "volume_above_measured_percent": 2.8, "magnetic_order": "antiferromagnetic", "vCPU_hours": 5.0, "longest_run": "Our DFT code, r²SCANh relaxation (6 atoms, 605 k-points, spin-polarised, 5 steps): 7.5 min on 16 vCPUs (Intel Xeon)"}], "the RPA": [{"method": "RPA", "program": "VASP 6.6.1", "structure_from": "r²SCAN", "magnetic_order_of_its_ground_state": "antiferromagnetic", "qualified_as": {"formation energy": "from α-Mn"}, "uncertainty_of_the_calculation": {"formation energy": 0.04, "cohesive energy": 0.06}, "notes": ["In our two tests on magnetic alloys the RPA was no surer than r²SCAN: both came within 0.02 eV per atom of CoPt's measured formation enthalpy, and bound FePt about 0.1 too strongly.", "The RPA's orbitals, r²SCAN's and not PBEsol's, were chosen here partly because they matched measured energies and volumes slightly better, in tests that may have included this crystal."], "values": {"formation energy": -0.31, "cohesive energy": 4.85}, "minus_measured": {"formation energy": -0.09, "cohesive energy": -0.25}}]}, "without_a_value": [{"methods": ["PBE+U in our DFT code"], "why": "Our set-up doesn't run it: PBE+U's Hubbard U and elements' energies were fitted to oxides, and don't hold in an alloy."}, {"methods": ["revTPSS in VASP"], "why": "It gave no result. The electrons settled in another state when the bands were calculated."}, {"methods": ["r²SCAN-L in VASP"], "why": "Our set-up doesn't run it."}, {"methods": ["OFR2 in VASP"], "why": "Our set-up doesn't run it."}, {"methods": ["AFQMC on cohesion, on r²SCAN in our DFT code"], "why": "Our set-up doesn't run it: As it's set up here, AFQMC walks closed shells at one k-point, so it takes only an insulator without moments, and this crystal isn't one."}, {"methods": ["diffusion Monte Carlo on cohesion, on r²SCAN in our DFT code"], "why": "Our set-up doesn't run it: As it's set up here, diffusion Monte Carlo takes only an insulator without moments, and this crystal isn't one."}], "notes_on_the_results": {"notes_on_several_methods": [{"methods": ["BLYP", "PBE", "PBEsol", "revPBE", "RPBE", "BEEF-vdW"], "note": "Its formation energy is from α-Mn (space group I-43m, taken as ferrimagnetic, unlike the real metal) and α-rhombohedral B (space group R-3m)."}, {"methods": ["optB86b-vdW", "optB88-vdW", "PBE+D3", "rev-vdW-DF2", "revPBE+D3", "rVV10", "vdW-DF2"], "note": "Its formation energy is from antiferromagnetic γ-Mn (space group I4/mmm, not its usual form) and α-rhombohedral B (space group R-3m)."}, {"methods": ["LAK", "r²SCAN+D3", "r²SCAN+D4", "SCAN", "B3LYP", "HSE06", "HSEsol", "PBE0", "r²SCAN0", "r²SCANh"], "note": "Its formation energy is from antiferromagnetic δ-Mn (space group Im-3m, not its usual form) and α-rhombohedral B (space group R-3m)."}]}}